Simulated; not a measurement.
{"formula": "RbOs2O6", "space_group": "Fd-3m", "property": "Sommerfeld coefficient", "units": {"Sommerfeld coefficient": "mJ/(mol K²)"}, "notes": ["A measured coefficient includes the enhancement of the electrons' mass by phonons and by spin fluctuations.", "The measured volume is a single paper's, mostly at room temperature, and other papers' can differ from it by 1 or 2%.", "A value from a ground state's bands leaves out spin–orbit coupling.", "The starting structure is a measured one from the Crystallography Open Database, with 18 atoms in the primitive cell.", "Each ground state has the lowest of a few collinear magnetic orders, which needn't be the real crystal's.", "A method without structure_from relaxed the crystal itself. Its time sums all of its runs on this crystal, with any search of magnetic orders. A method with structure_from starts from that ground state, whose runs its time leaves out, and so does one with relaxed_again_from, which then relaxes the crystal by its own method. Runs on elements and free atoms, which many crystals share, are mostly left out too. Machines differ, so like runs' times can differ severalfold. K-points are counted before symmetry."], "notes_on_several_methods": [{"methods": ["LAK's bands alone, averaged over about 0.1 eV", "r²SCAN's bands alone, averaged over about 0.1 eV", "r²SCAN+D3's bands alone, averaged over about 0.1 eV", "r²SCAN+D4's bands alone, averaged over about 0.1 eV", "r²SCAN+rVV10's bands alone, averaged over about 0.1 eV"], "note": "The ground state's runs didn't search the filling of the open d or f shell, so a state of lower energy, perhaps with a gap, may have been missed."}], "measured": [{"quantity": "Sommerfeld coefficient", "value": 44.73, "conditions": "below 10 K, by heat-relaxation calorimetry, on 21 small single crystals", "source": "Nagao et al., arXiv:0906.4656, 2009"}], "calculated": {"the local density approximation": [{"method": "LDA's bands alone, averaged over about 0.1 eV", "program": "our DFT code", "values": {"Sommerfeld coefficient": 5.9}, "minus_measured": {"Sommerfeld coefficient": -38.83}, "volume_above_measured_percent": -2.7, "magnetic_order": "none", "vCPU_hours": 0.5, "longest_run": "Our DFT code, LDA single point (36 atoms, 32 k-points, spin-polarised, light settings): 85 s on 4 vCPUs (Intel Xeon)"}], "GGAs": [{"method": "AM05's bands alone, averaged over about 0.1 eV", "program": "VASP 6.6.1", "values": {"Sommerfeld coefficient": 6.53}, "minus_measured": {"Sommerfeld coefficient": -38.2}, "volume_above_measured_percent": 0.3, "magnetic_order": "none"}, {"method": "BLYP's bands alone, averaged over about 0.1 eV", "program": "our DFT code", "values": {"Sommerfeld coefficient": 6.89}, "minus_measured": {"Sommerfeld coefficient": -37.84}, "volume_above_measured_percent": 5.9, "magnetic_order": "none", "vCPU_hours": 0.54, "longest_run": "Our DFT code, BLYP single point (36 atoms, 32 k-points, spin-polarised, light settings): 1.8 min on 4 vCPUs (Intel Xeon)"}, {"method": "PBE's bands alone, averaged over about 0.1 eV", "program": "our DFT code", "values": {"Sommerfeld coefficient": 6.43}, "minus_measured": {"Sommerfeld coefficient": -38.3}, "volume_above_measured_percent": 2.8, "magnetic_order": "none", "vCPU_hours": 0.35, "longest_run": "Our DFT code, PBE single point (36 atoms, 32 k-points, spin-polarised, light settings): 53 s on 4 vCPUs (Intel Xeon)"}, {"method": "PBEsol's bands alone, averaged over about 0.1 eV", "program": "our DFT code", "values": {"Sommerfeld coefficient": 6.12}, "minus_measured": {"Sommerfeld coefficient": -38.61}, "volume_above_measured_percent": -0.2, "magnetic_order": "none", "vCPU_hours": 0.59, "longest_run": "Our DFT code, PBEsol single point (36 atoms, 32 k-points, spin-polarised, light settings): 94 s on 4 vCPUs (Intel Xeon)"}, {"method": "revPBE's bands alone, averaged over about 0.1 eV", "program": "our DFT code", "values": {"Sommerfeld coefficient": 6.61}, "minus_measured": {"Sommerfeld coefficient": -38.12}, "volume_above_measured_percent": 4.6, "magnetic_order": "none", "vCPU_hours": 0.58, "longest_run": "Our DFT code, revPBE single point (36 atoms, 32 k-points, spin-polarised, light settings): 1.9 min on 4 vCPUs (Intel Xeon)"}, {"method": "RPBE's bands alone, averaged over about 0.1 eV", "program": "our DFT code", "values": {"Sommerfeld coefficient": 6.68}, "minus_measured": {"Sommerfeld coefficient": -38.05}, "volume_above_measured_percent": 5.1, "magnetic_order": "none", "vCPU_hours": 0.56, "longest_run": "Our DFT code, RPBE single point (36 atoms, 32 k-points, spin-polarised, light settings): 1.9 min on 4 vCPUs (Intel Xeon)"}], "GGAs with dispersion forces": [{"method": "BEEF-vdW's bands alone, averaged over about 0.1 eV", "program": "VASP 6.6.1", "values": {"Sommerfeld coefficient": 7.16}, "minus_measured": {"Sommerfeld coefficient": -37.57}, "volume_above_measured_percent": 3.9, "magnetic_order": "none"}, {"method": "optB86b-vdW's bands alone, averaged over about 0.1 eV", "program": "VASP 6.6.1", "values": {"Sommerfeld coefficient": 6.8}, "minus_measured": {"Sommerfeld coefficient": -37.93}, "volume_above_measured_percent": 1.1, "magnetic_order": "none"}, {"method": "optB88-vdW's bands alone, averaged over about 0.1 eV", "program": "VASP 6.6.1", "values": {"Sommerfeld coefficient": 6.96}, "minus_measured": {"Sommerfeld coefficient": -37.77}, "volume_above_measured_percent": 2.0, "magnetic_order": "none"}, {"method": "PBE+D3's bands alone, averaged over about 0.1 eV", "program": "our DFT code", "values": {"Sommerfeld coefficient": 6.34}, "minus_measured": {"Sommerfeld coefficient": -38.39}, "volume_above_measured_percent": 1.5, "magnetic_order": "none", "vCPU_hours": 0.42, "longest_run": "Our DFT code, PBE+D3 single point (36 atoms, 32 k-points, spin-polarised, light settings): 57 s on 4 vCPUs (Intel Xeon)"}, {"method": "rev-vdW-DF2's bands alone, averaged over about 0.1 eV", "program": "VASP 6.6.1", "values": {"Sommerfeld coefficient": 6.85}, "minus_measured": {"Sommerfeld coefficient": -37.88}, "volume_above_measured_percent": 1.3, "magnetic_order": "none"}, {"method": "revPBE+D3's bands alone, averaged over about 0.1 eV", "program": "our DFT code", "values": {"Sommerfeld coefficient": 6.4}, "minus_measured": {"Sommerfeld coefficient": -38.33}, "volume_above_measured_percent": 2.0, "magnetic_order": "none", "vCPU_hours": 0.54, "longest_run": "Our DFT code, revPBE+D3 single point (36 atoms, 32 k-points, spin-polarised, light settings): 1.8 min on 4 vCPUs (Intel Xeon)"}, {"method": "rVV10's bands alone, averaged over about 0.1 eV", "program": "VASP 6.6.1", "values": {"Sommerfeld coefficient": 7.31}, "minus_measured": {"Sommerfeld coefficient": -37.42}, "volume_above_measured_percent": 4.0, "magnetic_order": "none"}, {"method": "vdW-DF-cx's bands alone, averaged over about 0.1 eV", "program": "VASP 6.6.1", "values": {"Sommerfeld coefficient": 6.68}, "minus_measured": {"Sommerfeld coefficient": -38.05}, "volume_above_measured_percent": 0.6, "magnetic_order": "none"}, {"method": "vdW-DF2's bands alone, averaged over about 0.1 eV", "program": "VASP 6.6.1", "values": {"Sommerfeld coefficient": 7.36}, "minus_measured": {"Sommerfeld coefficient": -37.37}, "volume_above_measured_percent": 7.6, "magnetic_order": "none"}, {"method": "vdW-DF3-opt2's bands alone, averaged over about 0.1 eV", "program": "VASP 6.6.1", "values": {"Sommerfeld coefficient": 6.82}, "minus_measured": {"Sommerfeld coefficient": -37.91}, "volume_above_measured_percent": 0.9, "magnetic_order": "none"}], "meta-GGAs": [{"method": "LAK's bands alone, averaged over about 0.1 eV", "program": "VASP 6.6.1", "qualified_as": {"Sommerfeld coefficient": "in its own antiferromagnetic order"}, "values": {"Sommerfeld coefficient": 6.21}, "minus_measured": {"Sommerfeld coefficient": -38.52}, "volume_above_measured_percent": 2.1, "magnetic_order": "antiferromagnetic, undecided"}, {"method": "MS2's bands alone, averaged over about 0.1 eV", "program": "VASP 6.6.1", "values": {"Sommerfeld coefficient": 6.55}, "minus_measured": {"Sommerfeld coefficient": -38.18}, "volume_above_measured_percent": 0.0, "magnetic_order": "none"}, {"method": "revTPSS's bands alone, averaged over about 0.1 eV", "program": "VASP 6.6.1", "values": {"Sommerfeld coefficient": 6.75}, "minus_measured": {"Sommerfeld coefficient": -37.98}, "volume_above_measured_percent": 1.9, "magnetic_order": "none"}, {"method": "r²SCAN's bands alone, averaged over about 0.1 eV", "program": "our DFT code", "qualified_as": {"Sommerfeld coefficient": "in its own antiferromagnetic order"}, "values": {"Sommerfeld coefficient": 5.4}, "minus_measured": {"Sommerfeld coefficient": -39.33}, "volume_above_measured_percent": 0.0, "magnetic_order": "antiferromagnetic", "vCPU_hours": 2.9, "longest_run": "Our DFT code, r²SCAN single point with band energies (36 atoms, 245 k-points, bands at 17 k-points, spin-polarised): 1.9 min on 16 vCPUs (Intel Xeon)"}, {"method": "r²SCAN's bands alone, averaged over about 0.1 eV", "program": "VASP 6.6.1", "qualified_as": {"Sommerfeld coefficient": "in its own antiferromagnetic order"}, "values": {"Sommerfeld coefficient": 5.69}, "minus_measured": {"Sommerfeld coefficient": -39.04}, "volume_above_measured_percent": 0.2, "magnetic_order": "antiferromagnetic"}, {"method": "r²SCAN+D3's bands alone, averaged over about 0.1 eV", "program": "our DFT code", "qualified_as": {"Sommerfeld coefficient": "in its own antiferromagnetic order"}, "values": {"Sommerfeld coefficient": 5.27}, "minus_measured": {"Sommerfeld coefficient": -39.46}, "volume_above_measured_percent": -0.7, "magnetic_order": "antiferromagnetic", "vCPU_hours": 4.9, "longest_run": "Our DFT code, r²SCAN+D3 relaxation (36 atoms, 72 k-points, spin-polarised, 7 steps): 4.5 min on 16 vCPUs (Intel Xeon)"}, {"method": "r²SCAN+D4's bands alone, averaged over about 0.1 eV", "program": "our DFT code", "qualified_as": {"Sommerfeld coefficient": "in its own antiferromagnetic order"}, "values": {"Sommerfeld coefficient": 5.3}, "minus_measured": {"Sommerfeld coefficient": -39.43}, "volume_above_measured_percent": -0.5, "magnetic_order": "antiferromagnetic", "vCPU_hours": 3.2, "longest_run": "Our DFT code, r²SCAN+D4 single point with band energies (36 atoms, 245 k-points, bands at 66 k-points, spin-polarised): 2.4 min on 16 vCPUs (Intel Xeon)"}, {"method": "r²SCAN+rVV10's bands alone, averaged over about 0.1 eV", "program": "our DFT code", "qualified_as": {"Sommerfeld coefficient": "in its own antiferromagnetic order"}, "values": {"Sommerfeld coefficient": 5.19}, "minus_measured": {"Sommerfeld coefficient": -39.54}, "volume_above_measured_percent": -1.0, "magnetic_order": "antiferromagnetic", "vCPU_hours": 5.2, "longest_run": "Our DFT code, r²SCAN+rVV10 single point (36 atoms, 32 k-points, spin-polarised, light settings): 4.3 min on 16 vCPUs (AMD EPYC)"}], "hybrid functionals": [{"method": "HSE06+D3's bands alone, averaged over about 0.1 eV", "program": "our DFT code", "qualified_as": {"Sommerfeld coefficient": "since those have a gap"}, "values": {"Sommerfeld coefficient": 0.0}, "minus_measured": {"Sommerfeld coefficient": -44.73}, "volume_above_measured_percent": -1.8, "magnetic_order": "ferrimagnetic, undecided", "vCPU_hours": 101, "longest_run": "Our DFT code, HSE06+D3 single point (36 atoms, 16 k-points, spin-polarised): 70 min on 32 vCPUs (Intel Xeon)", "notes_on_the_results": {"notes": ["Its relaxed structure has space group P4_122."]}}, {"method": "HSEsol's bands alone, averaged over about 0.1 eV", "program": "our DFT code", "qualified_as": {"Sommerfeld coefficient": "since those have a gap"}, "values": {"Sommerfeld coefficient": 0.0}, "minus_measured": {"Sommerfeld coefficient": -44.73}, "volume_above_measured_percent": -2.2, "magnetic_order": "ferrimagnetic", "vCPU_hours": 147, "longest_run": "Our DFT code, HSEsol relaxation (36 atoms, 16 k-points, spin-polarised, 12 steps): 44 min on 32 vCPUs (AMD EPYC)", "notes_on_the_results": {"notes": ["Its relaxed structure has space group P4_122."]}}]}, "without_a_value": [{"methods": ["SCAN in VASP"], "why": "Our set-up doesn't run it."}, {"methods": ["OFR2 in VASP"], "why": "Our set-up doesn't run it."}]}